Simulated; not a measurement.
{"formula": "BeSO4", "space_group": "I-4", "property": "cell", "units": {"volume": "Å³ per atom", "a": "Å", "c": "Å"}, "notes": ["The measured volume is a single paper's, mostly at room temperature, and other papers' can differ from it by 1 or 2%.", "A calculated cell leaves out zero-point and thermal expansion, unless its method names them.", "The starting structure is a measured one from the Crystallography Open Database, with 6 atoms in the primitive cell.", "A method without structure_from relaxed the crystal itself. Its time sums all of its runs on this crystal, with any search of magnetic orders. A method with structure_from starts from that ground state, whose runs its time leaves out, and so does one with relaxed_again_from, which then relaxes the crystal by its own method. Runs on elements and free atoms, which many crystals share, are mostly left out too. Machines differ, so like runs' times can differ severalfold. K-points are counted before symmetry."], "measured": [{"quantity": "volume", "value": 11.59, "conditions": "at an unlisted temperature", "source": "Tschermaks Mineralogische und Petrographische Mitteilungen 5, 227, 1955; COD 1528540"}, {"quantity": "a", "value": 4.49, "conditions": "at an unlisted temperature", "source": "Tschermaks Mineralogische und Petrographische Mitteilungen 5, 227, 1955; COD 1528540"}, {"quantity": "c", "value": 6.9, "conditions": "at an unlisted temperature", "source": "Tschermaks Mineralogische und Petrographische Mitteilungen 5, 227, 1955; COD 1528540"}], "calculated": {"learned potentials": [{"method": "MACE-MPA-0 (a learned potential that was trained on PBE), at its own relaxed structure and not DFT's", "program": "UPET 0.3.1; MACE 0.3.16; ASE 3.30", "calculation": "a look by learned potentials", "values": {"volume": 12.37}, "minus_measured": {"volume": 0.78}, "vCPU_hours": 0.51, "longest_run": "The learned potentials MACE-MPA-0, PET-MAD, PET-OMat and PET-OMATPES, relaxation in each (32 atoms): 1.9 min on 4 vCPUs (AMD EPYC)", "time_is_shared_with": ["PET-MAD", "PET-OMATPES", "PET-OMat"]}, {"method": "PET-MAD (a learned potential that was trained on r²SCAN), at its own relaxed structure and not DFT's", "program": "UPET 0.3.1; MACE 0.3.16; ASE 3.30", "calculation": "a look by learned potentials", "values": {"volume": 11.64}, "minus_measured": {"volume": 0.05}, "vCPU_hours": 0.51, "longest_run": "The learned potentials MACE-MPA-0, PET-MAD, PET-OMat and PET-OMATPES, relaxation in each (32 atoms): 1.9 min on 4 vCPUs (AMD EPYC)", "time_is_shared_with": ["PET-OMATPES", "PET-OMat", "MACE-MPA-0"]}, {"method": "PET-OMat (a learned potential that was trained on PBE), at its own relaxed structure and not DFT's", "program": "UPET 0.3.1; MACE 0.3.16; ASE 3.30", "calculation": "a look by learned potentials", "values": {"volume": 12.31}, "minus_measured": {"volume": 0.72}, "vCPU_hours": 0.51, "longest_run": "The learned potentials MACE-MPA-0, PET-MAD, PET-OMat and PET-OMATPES, relaxation in each (32 atoms): 1.9 min on 4 vCPUs (AMD EPYC)", "time_is_shared_with": ["PET-MAD", "PET-OMATPES", "MACE-MPA-0"]}, {"method": "PET-OMATPES (a learned potential that was trained on r²SCAN), at its own relaxed structure and not DFT's", "program": "UPET 0.3.1; MACE 0.3.16; ASE 3.30", "calculation": "a look by learned potentials", "values": {"volume": 11.53}, "minus_measured": {"volume": -0.06}, "vCPU_hours": 0.51, "longest_run": "The learned potentials MACE-MPA-0, PET-MAD, PET-OMat and PET-OMATPES, relaxation in each (32 atoms): 1.9 min on 4 vCPUs (AMD EPYC)", "time_is_shared_with": ["PET-MAD", "PET-OMat", "MACE-MPA-0"]}], "the local density approximation": [{"method": "LDA", "program": "our DFT code", "values": {"volume": 11.22, "a": 4.429, "c": 6.864}, "minus_measured": {"volume": -0.37, "a": -0.061, "c": -0.036}, "volume_above_measured_percent": -3.2, "vCPU_hours": 0.023, "longest_run": "Our DFT code, LDA relaxation (6 atoms, 5×5×5 k-mesh, 6 steps): 4 s on 4 vCPUs (AMD EPYC)"}], "GGAs": [{"method": "AM05", "program": "VASP 6.6.1", "values": {"volume": 12.26, "a": 4.601, "c": 6.949}, "minus_measured": {"volume": 0.67, "a": 0.111, "c": 0.049}, "volume_above_measured_percent": 5.8}, {"method": "BLYP", "program": "our DFT code", "values": {"volume": 12.77, "a": 4.675, "c": 7.012}, "minus_measured": {"volume": 1.18, "a": 0.185, "c": 0.112}, "volume_above_measured_percent": 10.2, "vCPU_hours": 0.022, "longest_run": "Our DFT code, BLYP single point with band energies (6 atoms, 5×5×5 k-mesh, bands at 129 k-points): 5 s on 4 vCPUs (AMD EPYC)"}, {"method": "PBE", "program": "VASP 6.6.1", "values": {"volume": 12.35, "a": 4.609, "c": 6.978}, "minus_measured": {"volume": 0.76, "a": 0.119, "c": 0.078}, "volume_above_measured_percent": 6.6}, {"method": "PBE", "program": "our DFT code", "values": {"volume": 12.34, "a": 4.606, "c": 6.976}, "minus_measured": {"volume": 0.75, "a": 0.116, "c": 0.076}, "volume_above_measured_percent": 6.4, "vCPU_hours": 0.023, "longest_run": "Our DFT code, PBE relaxation (6 atoms, 5×5×5 k-mesh, 7 steps): 4 s on 4 vCPUs (AMD EPYC)"}, {"method": "PBEsol", "program": "our DFT code", "values": {"volume": 11.88, "a": 4.536, "c": 6.926}, "minus_measured": {"volume": 0.29, "a": 0.046, "c": 0.026}, "volume_above_measured_percent": 2.4, "vCPU_hours": 0.022, "longest_run": "Our DFT code, PBEsol single point with band energies (6 atoms, 5×5×5 k-mesh, bands at 128 k-points): 5 s on 4 vCPUs (AMD EPYC)"}, {"method": "PBEsol", "program": "VASP 6.6.1", "values": {"volume": 11.88, "a": 4.537, "c": 6.927}, "minus_measured": {"volume": 0.29, "a": 0.047, "c": 0.027}, "volume_above_measured_percent": 2.5}, {"method": "revPBE", "program": "our DFT code", "values": {"volume": 12.83, "a": 4.681, "c": 7.029}, "minus_measured": {"volume": 1.24, "a": 0.191, "c": 0.129}, "volume_above_measured_percent": 10.7, "vCPU_hours": 0.021, "longest_run": "Our DFT code, revPBE single point with band energies (6 atoms, 5×5×5 k-mesh, bands at 129 k-points): 5 s on 4 vCPUs (AMD EPYC)"}, {"method": "RPBE", "program": "our DFT code", "values": {"volume": 12.89, "a": 4.687, "c": 7.041}, "minus_measured": {"volume": 1.3, "a": 0.197, "c": 0.141}, "volume_above_measured_percent": 11.2, "vCPU_hours": 0.022, "longest_run": "Our DFT code, RPBE single point with band energies (6 atoms, 5×5×5 k-mesh, bands at 129 k-points): 5 s on 4 vCPUs (AMD EPYC)"}], "GGAs with dispersion forces": [{"method": "BEEF-vdW", "program": "VASP 6.6.1", "values": {"volume": 12.1, "a": 4.555, "c": 6.998}, "minus_measured": {"volume": 0.51, "a": 0.065, "c": 0.098}, "volume_above_measured_percent": 4.4}, {"method": "optB86b-vdW", "program": "VASP 6.6.1", "values": {"volume": 11.48, "a": 4.449, "c": 6.959}, "minus_measured": {"volume": -0.11, "a": -0.041, "c": 0.059}, "volume_above_measured_percent": -1.0}, {"method": "optB88-vdW", "program": "VASP 6.6.1", "values": {"volume": 11.49, "a": 4.451, "c": 6.96}, "minus_measured": {"volume": -0.1, "a": -0.039, "c": 0.06}, "volume_above_measured_percent": -0.9}, {"method": "PBE+D3", "program": "our DFT code", "values": {"volume": 11.65, "a": 4.482, "c": 6.957}, "minus_measured": {"volume": 0.06, "a": -0.008, "c": 0.057}, "volume_above_measured_percent": 0.5, "vCPU_hours": 0.024, "longest_run": "Our DFT code, PBE+D3 relaxation (6 atoms, 5×5×5 k-mesh, 7 steps): 4 s on 4 vCPUs (AMD EPYC)"}, {"method": "rev-vdW-DF2", "program": "VASP 6.6.1", "values": {"volume": 11.59, "a": 4.473, "c": 6.951}, "minus_measured": {"volume": 0.0, "a": -0.017, "c": 0.051}, "volume_above_measured_percent": 0.0}, {"method": "revPBE+D3", "program": "our DFT code", "values": {"volume": 11.48, "a": 4.44, "c": 6.986}, "minus_measured": {"volume": -0.11, "a": -0.05, "c": 0.086}, "volume_above_measured_percent": -1.0, "vCPU_hours": 0.024, "longest_run": "Our DFT code, revPBE+D3 relaxation (6 atoms, 5×5×5 k-mesh, 7 steps): 4 s on 4 vCPUs (AMD EPYC)"}, {"method": "rVV10", "program": "VASP 6.6.1", "values": {"volume": 11.64, "a": 4.476, "c": 6.973}, "minus_measured": {"volume": 0.05, "a": -0.014, "c": 0.073}, "volume_above_measured_percent": 0.4}, {"method": "vdW-DF-cx", "program": "VASP 6.6.1", "values": {"volume": 11.63, "a": 4.477, "c": 6.961}, "minus_measured": {"volume": 0.04, "a": -0.013, "c": 0.061}, "volume_above_measured_percent": 0.3}, {"method": "vdW-DF2", "program": "VASP 6.6.1", "values": {"volume": 12.09, "a": 4.549, "c": 7.011}, "minus_measured": {"volume": 0.5, "a": 0.059, "c": 0.111}, "volume_above_measured_percent": 4.3}, {"method": "vdW-DF3-opt2", "program": "VASP 6.6.1", "values": {"volume": 11.48, "a": 4.454, "c": 6.941}, "minus_measured": {"volume": -0.11, "a": -0.036, "c": 0.041}, "volume_above_measured_percent": -1.0}], "meta-GGAs": [{"method": "LAK", "program": "VASP 6.6.1", "values": {"volume": 11.48, "a": 4.465, "c": 6.914}, "minus_measured": {"volume": -0.11, "a": -0.025, "c": 0.014}, "volume_above_measured_percent": -0.9}, {"method": "MS2", "program": "VASP 6.6.1", "values": {"volume": 11.61, "a": 4.498, "c": 6.886}, "minus_measured": {"volume": 0.02, "a": 0.008, "c": -0.014}, "volume_above_measured_percent": 0.2}, {"method": "revTPSS", "program": "VASP 6.6.1", "values": {"volume": 12.18, "a": 4.586, "c": 6.95}, "minus_measured": {"volume": 0.59, "a": 0.096, "c": 0.05}, "volume_above_measured_percent": 5.1}, {"method": "r²SCAN", "program": "our DFT code", "values": {"volume": 11.63, "a": 4.494, "c": 6.913}, "minus_measured": {"volume": 0.04, "a": 0.004, "c": 0.013}, "volume_above_measured_percent": 0.4, "vCPU_hours": 0.037, "longest_run": "Our DFT code, r²SCAN relaxation (6 atoms, 5×5×5 k-mesh, 6 steps): 8 s on 4 vCPUs (AMD EPYC)"}, {"method": "r²SCAN", "program": "VASP 6.6.1", "values": {"volume": 11.62, "a": 4.493, "c": 6.909}, "minus_measured": {"volume": 0.03, "a": 0.003, "c": 0.009}, "volume_above_measured_percent": 0.2}, {"method": "r²SCAN", "program": "ABINIT 10.8.3", "values": {"volume": 11.68, "a": 4.502, "c": 6.913}, "minus_measured": {"volume": 0.09, "a": 0.012, "c": 0.013}, "volume_above_measured_percent": 0.7}, {"method": "r²SCAN+D3", "program": "our DFT code", "values": {"volume": 11.33, "a": 4.435, "c": 6.908}, "minus_measured": {"volume": -0.26, "a": -0.055, "c": 0.008}, "volume_above_measured_percent": -2.3, "vCPU_hours": 0.031, "longest_run": "Our DFT code, r²SCAN+D3 single point with band energies (6 atoms, 5×5×5 k-mesh, bands at 126 k-points): 6 s on 4 vCPUs (AMD EPYC)"}, {"method": "r²SCAN+D4", "program": "our DFT code", "values": {"volume": 11.35, "a": 4.441, "c": 6.906}, "minus_measured": {"volume": -0.24, "a": -0.049, "c": 0.006}, "volume_above_measured_percent": -2.1, "vCPU_hours": 0.029, "longest_run": "Our DFT code, r²SCAN+D4 relaxation (6 atoms, 5×5×5 k-mesh, 10 steps): 5 s on 4 vCPUs (AMD EPYC)"}, {"method": "r²SCAN+rVV10", "program": "our DFT code", "values": {"volume": 11.26, "a": 4.422, "c": 6.913}, "minus_measured": {"volume": -0.33, "a": -0.068, "c": 0.013}, "volume_above_measured_percent": -2.8, "vCPU_hours": 0.029, "longest_run": "Our DFT code, r²SCAN+rVV10 relaxation (6 atoms, 5×5×5 k-mesh, 8 steps): 6 s on 4 vCPUs (AMD EPYC)"}, {"method": "SCAN", "program": "VASP 6.6.1", "values": {"volume": 11.39, "a": 4.45, "c": 6.901}, "minus_measured": {"volume": -0.2, "a": -0.04, "c": 0.001}, "volume_above_measured_percent": -1.7}], "hybrid functionals": [{"method": "B3LYP", "program": "our DFT code", "values": {"volume": 12.36, "a": 4.62, "c": 6.951}, "minus_measured": {"volume": 0.77, "a": 0.13, "c": 0.051}, "volume_above_measured_percent": 6.6, "vCPU_hours": 0.14, "longest_run": "Our DFT code, B3LYP relaxation (6 atoms, 4×4×4 k-mesh, 6 steps): 15 s on 16 vCPUs (AMD EPYC)"}, {"method": "HSE06", "program": "our DFT code", "values": {"volume": 12.03, "a": 4.569, "c": 6.915}, "minus_measured": {"volume": 0.44, "a": 0.079, "c": 0.015}, "volume_above_measured_percent": 3.8, "vCPU_hours": 0.1, "longest_run": "Our DFT code, r²SCAN relaxation (6 atoms, 5×5×5 k-mesh, 6 steps): 8 s on 4 vCPUs (AMD EPYC)"}, {"method": "HSE06", "program": "VASP 6.6.1", "values": {"volume": 12.02, "a": 4.565, "c": 6.92}, "minus_measured": {"volume": 0.43, "a": 0.075, "c": 0.02}, "volume_above_measured_percent": 3.7}, {"method": "HSE06+D3", "program": "our DFT code", "values": {"volume": 11.35, "a": 4.443, "c": 6.9}, "minus_measured": {"volume": -0.24, "a": -0.047, "c": 0.0}, "volume_above_measured_percent": -2.1, "vCPU_hours": 0.12, "longest_run": "Our DFT code, HSE06+D3 relaxation (6 atoms, 4×4×4 k-mesh, 6 steps): 10 s on 16 vCPUs (AMD EPYC)"}, {"method": "HSEsol", "program": "our DFT code", "values": {"volume": 11.69, "a": 4.515, "c": 6.884}, "minus_measured": {"volume": 0.1, "a": 0.025, "c": -0.016}, "volume_above_measured_percent": 0.9, "vCPU_hours": 0.28, "longest_run": "Our DFT code, HSEsol relaxation (6 atoms, 4×4×4 k-mesh, 6 steps): 47 s on 16 vCPUs (AMD EPYC)"}, {"method": "PBE0", "program": "our DFT code", "values": {"volume": 12.02, "a": 4.567, "c": 6.914}, "minus_measured": {"volume": 0.43, "a": 0.077, "c": 0.014}, "volume_above_measured_percent": 3.7, "vCPU_hours": 0.14, "longest_run": "Our DFT code, PBE0 relaxation (6 atoms, 4×4×4 k-mesh, 6 steps): 16 s on 16 vCPUs (AMD EPYC)"}, {"method": "r²SCAN0", "program": "our DFT code", "values": {"volume": 11.57, "a": 4.493, "c": 6.877}, "minus_measured": {"volume": -0.02, "a": 0.003, "c": -0.023}, "volume_above_measured_percent": -0.2, "vCPU_hours": 0.1, "longest_run": "Our DFT code, r²SCAN relaxation (6 atoms, 5×5×5 k-mesh, 6 steps): 8 s on 4 vCPUs (AMD EPYC)"}, {"method": "r²SCANh", "program": "our DFT code", "values": {"volume": 11.6, "a": 4.492, "c": 6.899}, "minus_measured": {"volume": 0.01, "a": 0.002, "c": -0.001}, "volume_above_measured_percent": 0.1, "vCPU_hours": 0.11, "longest_run": "Our DFT code, r²SCAN relaxation (6 atoms, 5×5×5 k-mesh, 6 steps): 8 s on 4 vCPUs (AMD EPYC)"}]}, "without_a_value": [{"methods": ["r²SCAN-L in VASP"], "why": "Our set-up doesn't run it."}, {"methods": ["OFR2 in VASP"], "why": "Our set-up doesn't run it."}]}